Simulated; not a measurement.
{"formula": "FeAl", "space_group": "Pm-3m", "property": "cell", "units": {"volume": "Å³ per atom", "a": "Å"}, "notes": ["The measured volume is a single paper's, mostly at room temperature, and other papers' can differ from it by 1 or 2%.", "A calculated cell leaves out zero-point and thermal expansion, unless its method names them.", "The starting structure is a measured one from the Crystallography Open Database, with 2 atoms in the primitive cell.", "Each ground state has the lowest of a few collinear magnetic orders, which needn't be the real crystal's.", "A method without structure_from relaxed the crystal itself. Its time sums all of its runs on this crystal, with any search of magnetic orders. A method with structure_from starts from that ground state, whose runs its time leaves out, and so does one with relaxed_again_from, which then relaxes the crystal by its own method. Runs on elements and free atoms, which many crystals share, are mostly left out too. Machines differ, so like runs' times can differ severalfold. K-points are counted before symmetry."], "measured": [{"quantity": "volume", "value": 12.32, "conditions": "at an unlisted temperature", "source": "Makhlouf et al., Journal of Magnetism and Magnetic Materials 135, 257, 1994; COD 1541193"}, {"quantity": "a", "value": 2.91, "conditions": "at an unlisted temperature", "source": "Makhlouf et al., Journal of Magnetism and Magnetic Materials 135, 257, 1994; COD 1541193"}], "calculated": {"learned potentials": [{"method": "MACE-MPA-0 (a learned potential that was trained on PBE), at its own relaxed structure and not DFT's", "program": "UPET 0.3.1; MACE 0.3.16; ASE 3.30", "calculation": "a look by learned potentials", "values": {"volume": 11.67}, "minus_measured": {"volume": -0.65}, "vCPU_hours": 0.52, "longest_run": "The learned potentials MACE-MPA-0, PET-MAD, PET-OMat and PET-OMATPES, relaxation in each (22 atoms): 46 s on 4 vCPUs (AMD EPYC)", "time_is_shared_with": ["PET-OMATPES", "PET-OMat"]}, {"method": "PET-OMat (a learned potential that was trained on PBE), at its own relaxed structure and not DFT's", "program": "UPET 0.3.1; MACE 0.3.16; ASE 3.30", "calculation": "a look by learned potentials", "values": {"volume": 11.88}, "minus_measured": {"volume": -0.44}, "vCPU_hours": 0.52, "longest_run": "The learned potentials MACE-MPA-0, PET-MAD, PET-OMat and PET-OMATPES, relaxation in each (22 atoms): 46 s on 4 vCPUs (AMD EPYC)", "time_is_shared_with": ["PET-OMATPES", "MACE-MPA-0"]}, {"method": "PET-OMATPES (a learned potential that was trained on r²SCAN), at its own relaxed structure and not DFT's", "program": "UPET 0.3.1; MACE 0.3.16; ASE 3.30", "calculation": "a look by learned potentials", "values": {"volume": 11.53}, "minus_measured": {"volume": -0.79}, "vCPU_hours": 0.52, "longest_run": "The learned potentials MACE-MPA-0, PET-MAD, PET-OMat and PET-OMATPES, relaxation in each (22 atoms): 46 s on 4 vCPUs (AMD EPYC)", "time_is_shared_with": ["PET-OMat", "MACE-MPA-0"]}], "the local density approximation": [{"method": "LDA", "program": "our DFT code", "values": {"volume": 11.16, "a": 2.816}, "minus_measured": {"volume": -1.16, "a": -0.094}, "volume_above_measured_percent": -9.4, "magnetic_order": "ferromagnetic", "vCPU_hours": 0.65, "longest_run": "Our DFT code, LDA relaxation (4 atoms, 6,912 k-points, spin-polarised, 4 steps): 82 s on 16 vCPUs (AMD EPYC)"}], "GGAs": [{"method": "AM05", "program": "VASP 6.6.1", "values": {"volume": 11.52, "a": 2.845}, "minus_measured": {"volume": -0.8, "a": -0.065}, "volume_above_measured_percent": -6.5, "magnetic_order": "ferromagnetic, undecided"}, {"method": "BLYP", "program": "our DFT code", "values": {"volume": 12.19, "a": 2.899}, "minus_measured": {"volume": -0.13, "a": -0.011}, "volume_above_measured_percent": -1.1, "magnetic_order": "ferromagnetic, undecided", "vCPU_hours": 0.22, "longest_run": "Our DFT code, BLYP relaxation (8 atoms, 392 k-points, spin-polarised, 5 steps): 18 s on 4 vCPUs (AMD EPYC)"}, {"method": "PBE", "program": "VASP 6.6.1", "values": {"volume": 11.88, "a": 2.875}, "minus_measured": {"volume": -0.44, "a": -0.035}, "volume_above_measured_percent": -3.6, "magnetic_order": "ferromagnetic, undecided"}, {"method": "PBE", "program": "our DFT code", "values": {"volume": 11.88, "a": 2.875}, "minus_measured": {"volume": -0.44, "a": -0.035}, "volume_above_measured_percent": -3.6, "magnetic_order": "ferromagnetic, undecided", "vCPU_hours": 0.28, "longest_run": "Our DFT code, PBE relaxation (8 atoms, 392 k-points, spin-polarised, 5 steps): 24 s on 4 vCPUs (AMD EPYC)"}, {"method": "PBEsol", "program": "our DFT code", "values": {"volume": 11.52, "a": 2.845}, "minus_measured": {"volume": -0.8, "a": -0.065}, "volume_above_measured_percent": -6.5, "magnetic_order": "ferromagnetic", "vCPU_hours": 0.32, "longest_run": "Our DFT code, PBEsol relaxation (4 atoms, 6,912 k-points, spin-polarised, 6 steps): 28 s on 16 vCPUs (AMD EPYC)"}, {"method": "PBEsol", "program": "VASP 6.6.1", "values": {"volume": 11.53, "a": 2.846}, "minus_measured": {"volume": -0.79, "a": -0.064}, "volume_above_measured_percent": -6.4, "magnetic_order": "ferromagnetic"}, {"method": "revPBE", "program": "our DFT code", "values": {"volume": 12.28}, "minus_measured": {"volume": -0.04}, "volume_above_measured_percent": -0.4, "magnetic_order": "antiferromagnetic", "vCPU_hours": 0.22, "longest_run": "Our DFT code, revPBE relaxation (8 atoms, 392 k-points, spin-polarised, 5 steps): 18 s on 4 vCPUs (AMD EPYC)"}, {"method": "RPBE", "program": "our DFT code", "values": {"volume": 12.38}, "minus_measured": {"volume": 0.06}, "volume_above_measured_percent": 0.4, "magnetic_order": "antiferromagnetic", "vCPU_hours": 0.2, "longest_run": "Our DFT code, RPBE relaxation (4 atoms, 648 k-points, spin-polarised, 9 steps): 21 s on 4 vCPUs (AMD EPYC)"}], "GGAs with dispersion forces": [{"method": "BEEF-vdW", "program": "VASP 6.6.1", "values": {"volume": 12.17}, "minus_measured": {"volume": -0.15}, "volume_above_measured_percent": -1.2, "magnetic_order": "antiferromagnetic"}, {"method": "optB86b-vdW", "program": "VASP 6.6.1", "values": {"volume": 11.67, "a": 2.858}, "minus_measured": {"volume": -0.65, "a": -0.052}, "volume_above_measured_percent": -5.3, "magnetic_order": "ferromagnetic"}, {"method": "optB88-vdW", "program": "VASP 6.6.1", "values": {"volume": 11.77, "a": 2.866}, "minus_measured": {"volume": -0.55, "a": -0.044}, "volume_above_measured_percent": -4.5, "magnetic_order": "ferromagnetic"}, {"method": "PBE+D3", "program": "our DFT code", "values": {"volume": 11.5, "a": 2.844}, "minus_measured": {"volume": -0.82, "a": -0.066}, "volume_above_measured_percent": -6.6, "magnetic_order": "ferromagnetic", "vCPU_hours": 0.53, "longest_run": "Our DFT code, PBE+D3 relaxation (8 atoms, 392 k-points, spin-polarised, 5 steps): 32 s on 4 vCPUs (AMD EPYC)"}, {"method": "rev-vdW-DF2", "program": "VASP 6.6.1", "values": {"volume": 11.68, "a": 2.859}, "minus_measured": {"volume": -0.64, "a": -0.051}, "volume_above_measured_percent": -5.2, "magnetic_order": "ferromagnetic"}, {"method": "revPBE+D3", "program": "our DFT code", "values": {"volume": 11.36, "a": 2.832}, "minus_measured": {"volume": -0.96, "a": -0.078}, "volume_above_measured_percent": -7.8, "magnetic_order": "ferromagnetic", "vCPU_hours": 0.34, "longest_run": "Our DFT code, revPBE+D3 relaxation (4 atoms, 6,912 k-points, spin-polarised, 4 steps): 18 s on 16 vCPUs (AMD EPYC)"}, {"method": "rVV10", "program": "VASP 6.6.1", "values": {"volume": 11.96, "a": 2.881}, "minus_measured": {"volume": -0.36, "a": -0.029}, "volume_above_measured_percent": -3.0, "magnetic_order": "ferromagnetic"}, {"method": "vdW-DF-cx", "program": "VASP 6.6.1", "values": {"volume": 11.6, "a": 2.852}, "minus_measured": {"volume": -0.72, "a": -0.058}, "volume_above_measured_percent": -5.9, "magnetic_order": "ferromagnetic"}, {"method": "vdW-DF2", "program": "VASP 6.6.1", "values": {"volume": 12.35, "a": 2.912}, "minus_measured": {"volume": 0.03, "a": 0.002}, "volume_above_measured_percent": 0.2, "magnetic_order": "ferromagnetic, undecided"}, {"method": "vdW-DF3-opt2", "program": "VASP 6.6.1", "values": {"volume": 11.64, "a": 2.856}, "minus_measured": {"volume": -0.68, "a": -0.054}, "volume_above_measured_percent": -5.5, "magnetic_order": "ferromagnetic"}], "meta-GGAs": [{"method": "LAK", "program": "VASP 6.6.1", "values": {"volume": 13.46}, "minus_measured": {"volume": 1.14}, "volume_above_measured_percent": 9.3, "magnetic_order": "antiferromagnetic"}, {"method": "MS2", "program": "VASP 6.6.1", "notes": ["In our tests on magnetic metals, MS2's runs in VASP on one structure settled in states up to 0.17 eV per atom apart."], "values": {"volume": 11.74}, "minus_measured": {"volume": -0.58}, "volume_above_measured_percent": -4.7, "magnetic_order": "antiferromagnetic"}, {"method": "revTPSS", "program": "VASP 6.6.1", "values": {"volume": 11.66}, "minus_measured": {"volume": -0.66}, "volume_above_measured_percent": -5.4, "magnetic_order": "antiferromagnetic"}, {"method": "r²SCAN", "program": "our DFT code", "values": {"volume": 12.63}, "minus_measured": {"volume": 0.31}, "volume_above_measured_percent": 2.5, "magnetic_order": "antiferromagnetic", "vCPU_hours": 0.58, "longest_run": "Our DFT code, r²SCAN single point (8 atoms, 864 k-points, spin-polarised, light settings): 49 s on 4 vCPUs (AMD EPYC)"}, {"method": "r²SCAN", "program": "VASP 6.6.1", "values": {"volume": 12.6}, "minus_measured": {"volume": 0.28}, "volume_above_measured_percent": 2.2, "magnetic_order": "antiferromagnetic"}, {"method": "r²SCAN", "program": "ABINIT 10.8.3", "values": {"volume": 12.65}, "minus_measured": {"volume": 0.33}, "volume_above_measured_percent": 2.7, "magnetic_order": "antiferromagnetic"}, {"method": "r²SCAN+D3", "program": "our DFT code", "values": {"volume": 12.34}, "minus_measured": {"volume": 0.02}, "volume_above_measured_percent": 0.2, "magnetic_order": "antiferromagnetic", "vCPU_hours": 0.26, "longest_run": "Our DFT code, r²SCAN+D3 relaxation (4 atoms, 784 k-points, spin-polarised, 11 steps): 25 s on 4 vCPUs (AMD EPYC)"}, {"method": "r²SCAN+D4", "program": "our DFT code", "values": {"volume": 12.45}, "minus_measured": {"volume": 0.13}, "volume_above_measured_percent": 1.0, "magnetic_order": "antiferromagnetic", "vCPU_hours": 0.35, "longest_run": "Our DFT code, r²SCAN+D4 relaxation (4 atoms, 784 k-points, spin-polarised, 12 steps): 36 s on 4 vCPUs (AMD EPYC)"}, {"method": "r²SCAN+rVV10", "program": "our DFT code", "values": {"volume": 12.5}, "minus_measured": {"volume": 0.18}, "volume_above_measured_percent": 1.4, "magnetic_order": "antiferromagnetic", "vCPU_hours": 0.35, "longest_run": "Our DFT code, r²SCAN+rVV10 relaxation (4 atoms, 784 k-points, spin-polarised, 12 steps): 39 s on 4 vCPUs (AMD EPYC)"}, {"method": "r²SCAN-L", "program": "VASP 6.6.1", "values": {"volume": 12.08}, "minus_measured": {"volume": -0.24}, "volume_above_measured_percent": -2.0, "magnetic_order": "antiferromagnetic"}], "hybrid functionals": [{"method": "B3LYP", "program": "our DFT code", "values": {"volume": 13.58}, "minus_measured": {"volume": 1.26}, "volume_above_measured_percent": 10.2, "magnetic_order": "antiferromagnetic", "vCPU_hours": 7.5, "longest_run": "Our DFT code, B3LYP relaxation (4 atoms, 1,024 k-points, spin-polarised, 6 steps): 17 min on 16 vCPUs (AMD EPYC)"}, {"method": "HSE06", "program": "our DFT code", "values": {"volume": 13.48}, "minus_measured": {"volume": 1.16}, "volume_above_measured_percent": 9.4, "magnetic_order": "antiferromagnetic", "vCPU_hours": 4.5, "longest_run": "Our DFT code, HSE06 relaxation (4 atoms, 1,024 k-points, spin-polarised, 5 steps): 5.1 min on 16 vCPUs (AMD EPYC)"}, {"method": "HSE06+D3", "program": "our DFT code", "values": {"volume": 12.85}, "minus_measured": {"volume": 0.53}, "volume_above_measured_percent": 4.3, "magnetic_order": "antiferromagnetic", "vCPU_hours": 5.8, "longest_run": "Our DFT code, HSE06+D3 relaxation (4 atoms, 1,024 k-points, spin-polarised, 5 steps): 9.9 min on 16 vCPUs (Intel Xeon)"}, {"method": "HSEsol", "program": "our DFT code", "values": {"volume": 13.06}, "minus_measured": {"volume": 0.74}, "volume_above_measured_percent": 6.0, "magnetic_order": "antiferromagnetic", "vCPU_hours": 4.2, "longest_run": "Our DFT code, HSEsol relaxation (4 atoms, 1,024 k-points, spin-polarised, 5 steps): 5.3 min on 16 vCPUs (AMD EPYC)"}, {"method": "PBE0", "program": "our DFT code", "values": {"volume": 13.45}, "minus_measured": {"volume": 1.13}, "volume_above_measured_percent": 9.2, "magnetic_order": "antiferromagnetic", "vCPU_hours": 6.4, "longest_run": "Our DFT code, PBE0 relaxation (4 atoms, 1,024 k-points, spin-polarised, 5 steps): 7.4 min on 16 vCPUs (AMD EPYC)"}, {"method": "r²SCAN0", "program": "our DFT code", "values": {"volume": 13.52}, "minus_measured": {"volume": 1.2}, "volume_above_measured_percent": 9.7, "magnetic_order": "antiferromagnetic", "vCPU_hours": 7.4, "longest_run": "Our DFT code, r²SCAN0 relaxation (4 atoms, 1,024 k-points, spin-polarised, 5 steps): 12 min on 16 vCPUs (Intel Xeon)"}, {"method": "r²SCANh", "program": "our DFT code", "values": {"volume": 13.14}, "minus_measured": {"volume": 0.82}, "volume_above_measured_percent": 6.7, "magnetic_order": "antiferromagnetic", "vCPU_hours": 3.9, "longest_run": "Our DFT code, r²SCANh relaxation (4 atoms, 1,024 k-points, spin-polarised, 5 steps): 5.3 min on 16 vCPUs (AMD EPYC)"}]}, "without_a_value": [{"methods": ["PBE+U in our DFT code"], "why": "Our set-up doesn't run it: PBE+U's Hubbard U and elements' energies were fitted to oxides, and don't hold in an alloy."}, {"methods": ["SCAN in VASP"], "why": "Our set-up doesn't run it."}, {"methods": ["OFR2 in VASP"], "why": "It gave no result. The electrons did not reach self-consistency."}, {"methods": ["AFQMC on the volume, on r²SCAN in our DFT code"], "why": "Our set-up doesn't run it: As it's set up here, AFQMC walks closed shells at one k-point, so it takes only an insulator without moments, and this crystal isn't one."}], "notes_on_the_results": {"notes_on_several_methods": [{"methods": ["revPBE", "RPBE", "BEEF-vdW", "LAK", "MS2", "revTPSS", "r²SCAN", "r²SCAN+D3", "r²SCAN+D4", "r²SCAN+rVV10", "r²SCAN-L", "B3LYP", "HSE06", "HSE06+D3", "HSEsol", "PBE0", "r²SCAN0", "r²SCANh"], "note": "Its relaxed structure has space group P4/mmm."}]}}